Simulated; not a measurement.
{"formula": "BaZrO3", "space_group": "Pm-3m", "property": "sound and Debye temperature", "units": {"Debye temperature": "K"}, "notes": ["The starting structure is a measured one from the Crystallography Open Database, with 5 atoms in the primitive cell.", "A method without structure_from relaxed the crystal itself. Its time sums all of its runs on this crystal, with any search of magnetic orders. A method with structure_from starts from that ground state, whose runs its time leaves out, and so does one with relaxed_again_from, which then relaxes the crystal by its own method. Runs on elements and free atoms, which many crystals share, are mostly left out too. Machines differ, so like runs' times can differ severalfold. K-points are counted before symmetry."], "measured": [{"quantity": "Debye temperature", "value": 544, "conditions": "by ultrasonic pulse echo", "source": "quoted by Knight, Journal of Materials Science, 2020"}], "calculated": {"hybrid functionals": [{"method": "B3LYP, from the polycrystal's moduli", "program": "dft", "structure_from": "B3LYP", "calculation": "small strains in a hybrid", "notes": ["The DFT code strained the relaxed crystal in B3LYP. Its stresses are corrected for a coarse k-mesh by runs of r²SCAN."], "values": {"Debye temperature": 533}, "minus_measured": {"Debye temperature": -11}, "vCPU_hours": 0.18, "longest_run": "B3LYP relaxation in a fixed cell for the elastic constants (5 atoms, 54 k-points, 1 step): 21 s on 16 vCPUs (Intel Xeon)"}, {"method": "HSE06+D3, from the polycrystal's moduli", "program": "dft", "structure_from": "HSE06+D3", "calculation": "small strains in HSE06", "notes": ["The DFT code strained the relaxed crystal in HSE06+D3. Its stresses are corrected for a coarse k-mesh by runs of r²SCAN+rVV10."], "values": {"Debye temperature": 557}, "minus_measured": {"Debye temperature": 13}, "vCPU_hours": 0.33, "longest_run": "HSE06+D3 relaxation in a fixed cell for the elastic constants (5 atoms, 54 k-points, 1 step): 50 s on 16 vCPUs (Intel Xeon)"}, {"method": "HSE06, from the polycrystal's moduli", "program": "dft", "structure_from": "HSE06", "calculation": "small strains in HSE06", "notes": ["The DFT code strained the relaxed crystal in HSE06. Its stresses are corrected for a coarse k-mesh by runs of r²SCAN."], "values": {"Debye temperature": 545}, "minus_measured": {"Debye temperature": 1}, "vCPU_hours": 0.17, "longest_run": "HSE06 relaxation in a fixed cell for the elastic constants (5 atoms, 54 k-points, 1 step): 23 s on 16 vCPUs (Intel Xeon)"}, {"method": "HSEsol, from the polycrystal's moduli", "program": "dft", "structure_from": "HSEsol", "calculation": "small strains in a hybrid", "notes": ["The DFT code strained the relaxed crystal in HSEsol. Its stresses are corrected for a coarse k-mesh by runs of r²SCAN."], "values": {"Debye temperature": 555}, "minus_measured": {"Debye temperature": 11}, "vCPU_hours": 0.17, "longest_run": "r²SCAN relaxation in a fixed cell for the elastic constants (5 atoms, 256 k-points, 1 step): 15 s on 4 vCPUs (AMD EPYC)"}, {"method": "PBE0, from the polycrystal's moduli", "program": "dft", "structure_from": "PBE0", "calculation": "small strains in a hybrid", "notes": ["The DFT code strained the relaxed crystal in PBE0. Its stresses are corrected for a coarse k-mesh by runs of r²SCAN."], "values": {"Debye temperature": 546}, "minus_measured": {"Debye temperature": 2}, "vCPU_hours": 0.12, "longest_run": "r²SCAN relaxation in a fixed cell for the elastic constants (5 atoms, 256 k-points, 1 step): 14 s on 4 vCPUs (AMD EPYC)"}, {"method": "r²SCAN0, from the polycrystal's moduli", "program": "dft", "structure_from": "r²SCAN0", "calculation": "small strains in a hybrid", "notes": ["The DFT code strained the relaxed crystal in r²SCAN0. Its stresses are corrected for a coarse k-mesh by runs of r²SCAN."], "values": {"Debye temperature": 558}, "minus_measured": {"Debye temperature": 14}, "vCPU_hours": 0.14, "longest_run": "r²SCAN relaxation in a fixed cell for the elastic constants (5 atoms, 256 k-points, 1 step): 13 s on 4 vCPUs (AMD EPYC)"}, {"method": "r²SCANh, from the polycrystal's moduli", "program": "dft", "structure_from": "r²SCANh", "calculation": "small strains in a hybrid", "notes": ["The DFT code strained the relaxed crystal in r²SCANh. Its stresses are corrected for a coarse k-mesh by runs of r²SCAN."], "values": {"Debye temperature": 549}, "minus_measured": {"Debye temperature": 5}, "vCPU_hours": 0.25, "longest_run": "r²SCANh relaxation in a fixed cell for the elastic constants (5 atoms, 54 k-points, 1 step): 33 s on 16 vCPUs (Intel Xeon)"}]}}